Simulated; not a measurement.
{"formula": "Bi7O5F11", "space_group": "C2", "property": "cell", "units": {"volume": "Å³ per atom", "a": "Å", "b": "Å", "c": "Å", "β": "degrees"}, "notes": ["The measured volume is a single paper's, mostly at room temperature, and other papers' can differ from it by 1 or 2%.", "A calculated cell leaves out zero-point and thermal expansion, unless its method names them.", "The starting structure is a measured one from the Crystallography Open Database, with 23 atoms in the primitive cell.", "The measured cell has been carried to the calculated one's setting, which needn't be its paper's.", "A method without structure_from relaxed the crystal itself. Its time sums all of its runs on this crystal, with any search of magnetic orders. A method with structure_from starts from that ground state, whose runs its time leaves out, and so does one with relaxed_again_from, which then relaxes the crystal by its own method. Runs on elements and free atoms, which many crystals share, are mostly left out too. Machines differ, so like runs' times can differ severalfold. K-points are counted before symmetry."], "caution": "Some of these results are doubtful; see the notes after them.", "measured": [{"quantity": "volume", "value": 14.85, "conditions": "at 293 K", "source": "European Journal of Solid State and Inorganic Chemistry 31, 943, 1994; COD 6000685"}, {"quantity": "a", "value": 13.524, "conditions": "at 293 K", "source": "European Journal of Solid State and Inorganic Chemistry 31, 943, 1994; COD 6000685"}, {"quantity": "b", "value": 5.529, "conditions": "at 293 K", "source": "European Journal of Solid State and Inorganic Chemistry 31, 943, 1994; COD 6000685"}, {"quantity": "c", "value": 9.189, "conditions": "at 293 K", "source": "European Journal of Solid State and Inorganic Chemistry 31, 943, 1994; COD 6000685"}, {"quantity": "β", "value": 96.17, "conditions": "at 293 K", "source": "European Journal of Solid State and Inorganic Chemistry 31, 943, 1994; COD 6000685"}], "calculated": {"the local density approximation": [{"method": "LDA", "program": "our DFT code", "values": {"volume": 14.11, "a": 13.263, "b": 5.443, "c": 9.036, "β": 95.64}, "minus_measured": {"volume": -0.74, "a": -0.261, "b": -0.086, "c": -0.153, "β": -0.53}, "volume_above_measured_percent": -5.0, "vCPU_hours": 0.28, "longest_run": "Our DFT code, LDA relaxation (23 atoms, 24 k-points, 6 steps): 29 s on 4 vCPUs (AMD EPYC)"}], "GGAs": [{"method": "AM05", "program": "VASP 6.6.1", "values": {"volume": 15.09, "a": 13.494, "b": 5.618, "c": 9.203, "β": 95.78}, "minus_measured": {"volume": 0.24, "a": -0.03, "b": 0.089, "c": 0.014, "β": -0.39}, "volume_above_measured_percent": 1.6}, {"method": "BLYP", "program": "our DFT code", "values": {"volume": 16.3, "a": 13.755, "b": 5.8, "c": 9.456, "β": 96.3}, "minus_measured": {"volume": 1.45, "a": 0.231, "b": 0.271, "c": 0.267, "β": 0.13}, "volume_above_measured_percent": 9.8, "vCPU_hours": 0.5, "longest_run": "Our DFT code, BLYP relaxation (23 atoms, 30 k-points, 9 steps): 41 s on 16 vCPUs (Intel Xeon)"}, {"method": "PBE", "program": "VASP 6.6.1", "values": {"volume": 15.66, "a": 13.632, "b": 5.697, "c": 9.328, "β": 95.96}, "minus_measured": {"volume": 0.81, "a": 0.108, "b": 0.168, "c": 0.139, "β": -0.21}, "volume_above_measured_percent": 5.5}, {"method": "PBE", "program": "our DFT code", "values": {"volume": 15.65, "a": 13.636, "b": 5.694, "c": 9.324, "β": 95.98}, "minus_measured": {"volume": 0.8, "a": 0.112, "b": 0.165, "c": 0.135, "β": -0.19}, "volume_above_measured_percent": 5.4, "vCPU_hours": 0.39, "longest_run": "Our DFT code, PBE relaxation (23 atoms, 24 k-points, 7 steps): 34 s on 4 vCPUs (AMD EPYC)"}, {"method": "PBEsol", "program": "our DFT code", "values": {"volume": 14.79, "a": 13.43, "b": 5.557, "c": 9.162, "β": 95.73}, "minus_measured": {"volume": -0.06, "a": -0.094, "b": 0.028, "c": -0.027, "β": -0.44}, "volume_above_measured_percent": -0.4, "vCPU_hours": 0.3, "longest_run": "Our DFT code, PBEsol relaxation (23 atoms, 24 k-points, 6 steps): 28 s on 4 vCPUs (AMD EPYC)"}, {"method": "PBEsol", "program": "VASP 6.6.1", "values": {"volume": 14.8, "a": 13.431, "b": 5.556, "c": 9.166, "β": 95.73}, "minus_measured": {"volume": -0.05, "a": -0.093, "b": 0.027, "c": -0.023, "β": -0.44}, "volume_above_measured_percent": -0.4}, {"method": "revPBE", "program": "our DFT code", "values": {"volume": 16.44, "a": 13.821, "b": 5.83, "c": 9.441, "β": 96.16}, "minus_measured": {"volume": 1.59, "a": 0.297, "b": 0.301, "c": 0.252, "β": -0.01}, "volume_above_measured_percent": 10.7, "vCPU_hours": 0.48, "longest_run": "Our DFT code, revPBE relaxation (23 atoms, 24 k-points, 10 steps): 44 s on 4 vCPUs (AMD EPYC)"}, {"method": "RPBE", "program": "our DFT code", "values": {"volume": 16.79, "a": 13.901, "b": 5.889, "c": 9.489, "β": 96.33}, "minus_measured": {"volume": 1.94, "a": 0.377, "b": 0.36, "c": 0.3, "β": 0.16}, "volume_above_measured_percent": 13.0, "vCPU_hours": 0.45, "longest_run": "Our DFT code, RPBE relaxation (23 atoms, 24 k-points, 10 steps): 38 s on 4 vCPUs (AMD EPYC)"}], "GGAs with dispersion forces": [{"method": "BEEF-vdW", "program": "VASP 6.6.1", "caution": "Some of these results are doubtful; see the notes after them.", "values": {"volume": 16.0, "a": 13.758, "b": 5.725, "c": 9.401, "β": 96.14}, "minus_measured": {"volume": 1.15, "a": 0.234, "b": 0.196, "c": 0.212, "β": -0.03}, "volume_above_measured_percent": 7.8}, {"method": "optB86b-vdW", "program": "VASP 6.6.1", "values": {"volume": 14.95, "a": 13.519, "b": 5.546, "c": 9.219, "β": 95.81}, "minus_measured": {"volume": 0.1, "a": -0.005, "b": 0.017, "c": 0.03, "β": -0.36}, "volume_above_measured_percent": 0.7}, {"method": "optB88-vdW", "program": "VASP 6.6.1", "values": {"volume": 15.09, "a": 13.551, "b": 5.567, "c": 9.252, "β": 95.89}, "minus_measured": {"volume": 0.24, "a": 0.027, "b": 0.038, "c": 0.063, "β": -0.28}, "volume_above_measured_percent": 1.6}, {"method": "PBE+D3", "program": "our DFT code", "values": {"volume": 15.11, "a": 13.533, "b": 5.584, "c": 9.245, "β": 95.9}, "minus_measured": {"volume": 0.26, "a": 0.009, "b": 0.055, "c": 0.056, "β": -0.27}, "volume_above_measured_percent": 1.7, "vCPU_hours": 0.4, "longest_run": "Our DFT code, PBE+D3 single point with band energies (23 atoms, 30 k-points, bands at 79 k-points): 34 s on 16 vCPUs (Intel Xeon)"}, {"method": "rev-vdW-DF2", "program": "VASP 6.6.1", "values": {"volume": 15.05, "a": 13.533, "b": 5.568, "c": 9.234, "β": 95.84}, "minus_measured": {"volume": 0.2, "a": 0.009, "b": 0.039, "c": 0.045, "β": -0.33}, "volume_above_measured_percent": 1.3}, {"method": "revPBE+D3", "program": "our DFT code", "values": {"volume": 15.2, "a": 13.58, "b": 5.581, "c": 9.276, "β": 95.92}, "minus_measured": {"volume": 0.35, "a": 0.056, "b": 0.052, "c": 0.087, "β": -0.25}, "volume_above_measured_percent": 2.4, "vCPU_hours": 0.4, "longest_run": "Our DFT code, revPBE+D3 single point (23 atoms, 108 k-points): 31 s on 4 vCPUs (AMD EPYC)"}, {"method": "rVV10", "program": "VASP 6.6.1", "values": {"volume": 15.29, "a": 13.587, "b": 5.595, "c": 9.303, "β": 95.98}, "minus_measured": {"volume": 0.44, "a": 0.063, "b": 0.066, "c": 0.114, "β": -0.19}, "volume_above_measured_percent": 3.0}, {"method": "vdW-DF-cx", "program": "VASP 6.6.1", "values": {"volume": 14.82, "a": 13.482, "b": 5.531, "c": 9.188, "β": 95.72}, "minus_measured": {"volume": -0.03, "a": -0.042, "b": 0.002, "c": -0.001, "β": -0.45}, "volume_above_measured_percent": -0.2}, {"method": "vdW-DF2", "program": "VASP 6.6.1", "values": {"volume": 16.17, "a": 13.785, "b": 5.733, "c": 9.471, "β": 96.27}, "minus_measured": {"volume": 1.32, "a": 0.261, "b": 0.204, "c": 0.282, "β": 0.1}, "volume_above_measured_percent": 8.9}, {"method": "vdW-DF3-opt2", "program": "VASP 6.6.1", "values": {"volume": 14.93, "a": 13.509, "b": 5.548, "c": 9.212, "β": 95.83}, "minus_measured": {"volume": 0.08, "a": -0.015, "b": 0.019, "c": 0.023, "β": -0.34}, "volume_above_measured_percent": 0.6}], "meta-GGAs": [{"method": "LAK", "program": "VASP 6.6.1", "values": {"volume": 15.34, "a": 13.641, "b": 5.606, "c": 9.278, "β": 96.08}, "minus_measured": {"volume": 0.49, "a": 0.117, "b": 0.077, "c": 0.089, "β": -0.09}, "volume_above_measured_percent": 3.3}, {"method": "MS2", "program": "VASP 6.6.1", "values": {"volume": 14.82, "a": 13.465, "b": 5.548, "c": 9.17, "β": 95.72}, "minus_measured": {"volume": -0.03, "a": -0.059, "b": 0.019, "c": -0.019, "β": -0.45}, "volume_above_measured_percent": -0.2}, {"method": "revTPSS", "program": "VASP 6.6.1", "values": {"volume": 14.99, "a": 13.517, "b": 5.574, "c": 9.193, "β": 95.57}, "minus_measured": {"volume": 0.14, "a": -0.007, "b": 0.045, "c": 0.004, "β": -0.6}, "volume_above_measured_percent": 0.9}, {"method": "r²SCAN", "program": "our DFT code", "values": {"volume": 14.89, "a": 13.547, "b": 5.536, "c": 9.178, "β": 95.73}, "minus_measured": {"volume": 0.04, "a": 0.023, "b": 0.007, "c": -0.011, "β": -0.44}, "volume_above_measured_percent": 0.3, "vCPU_hours": 0.44, "longest_run": "Our DFT code, r²SCAN single point (23 atoms, 30 k-points, spin-polarised): 36 s on 4 vCPUs (AMD EPYC)"}, {"method": "r²SCAN", "program": "VASP 6.6.1", "values": {"volume": 14.9, "a": 13.541, "b": 5.539, "c": 9.184, "β": 95.7}, "minus_measured": {"volume": 0.05, "a": 0.017, "b": 0.01, "c": -0.005, "β": -0.47}, "volume_above_measured_percent": 0.4}, {"method": "r²SCAN", "program": "ABINIT 10.8.3", "values": {"volume": 14.89, "a": 13.537, "b": 5.538, "c": 9.184, "β": 95.74}, "minus_measured": {"volume": 0.04, "a": 0.013, "b": 0.009, "c": -0.005, "β": -0.43}, "volume_above_measured_percent": 0.3}, {"method": "r²SCAN+D3", "program": "our DFT code", "values": {"volume": 14.66, "a": 13.485, "b": 5.493, "c": 9.146, "β": 95.68}, "minus_measured": {"volume": -0.19, "a": -0.039, "b": -0.036, "c": -0.043, "β": -0.49}, "volume_above_measured_percent": -1.3, "vCPU_hours": 0.46, "longest_run": "Our DFT code, r²SCAN+D3 single point with band energies (23 atoms, 30 k-points, bands at 79 k-points): 28 s on 16 vCPUs (AMD EPYC)"}, {"method": "r²SCAN+D4", "program": "our DFT code", "values": {"volume": 14.7, "a": 13.498, "b": 5.501, "c": 9.152, "β": 95.69}, "minus_measured": {"volume": -0.15, "a": -0.026, "b": -0.028, "c": -0.037, "β": -0.48}, "volume_above_measured_percent": -1.0, "vCPU_hours": 0.48, "longest_run": "Our DFT code, r²SCAN+D4 single point (23 atoms, 30 k-points, spin-polarised): 31 s on 4 vCPUs (AMD EPYC)"}, {"method": "r²SCAN+rVV10", "program": "our DFT code", "values": {"volume": 14.56, "a": 13.468, "b": 5.47, "c": 9.134, "β": 95.67}, "minus_measured": {"volume": -0.29, "a": -0.056, "b": -0.059, "c": -0.055, "β": -0.5}, "volume_above_measured_percent": -2.0, "vCPU_hours": 0.6, "longest_run": "Our DFT code, r²SCAN+rVV10 single point (23 atoms, 30 k-points, spin-polarised): 27 s on 16 vCPUs (Intel Xeon)"}, {"method": "SCAN", "program": "VASP 6.6.1", "values": {"volume": 14.78, "a": 13.474, "b": 5.531, "c": 9.168, "β": 95.82}, "minus_measured": {"volume": -0.07, "a": -0.05, "b": 0.002, "c": -0.021, "β": -0.35}, "volume_above_measured_percent": -0.5}], "hybrid functionals": [{"method": "B3LYP", "program": "our DFT code", "caution": "Some of these results are doubtful; see the notes after them.", "values": {"volume": 15.71, "a": 13.688, "b": 5.701, "c": 9.316, "β": 96.25}, "minus_measured": {"volume": 0.86, "a": 0.164, "b": 0.172, "c": 0.127, "β": 0.08}, "volume_above_measured_percent": 5.8, "vCPU_hours": 1.5, "longest_run": "Our DFT code, B3LYP relaxation (23 atoms, 12 k-points, 8 steps): 2.7 min on 16 vCPUs (AMD EPYC)"}, {"method": "HSE06", "program": "our DFT code", "caution": "Some of these results are doubtful; see the notes after them.", "values": {"volume": 15.19, "a": 13.61, "b": 5.613, "c": 9.197, "β": 96.02}, "minus_measured": {"volume": 0.34, "a": 0.086, "b": 0.084, "c": 0.008, "β": -0.15}, "volume_above_measured_percent": 2.3, "vCPU_hours": 1.1, "longest_run": "Our DFT code, HSE06 relaxation (23 atoms, 12 k-points, 8 steps): 48 s on 16 vCPUs (AMD EPYC)"}, {"method": "HSE06", "program": "VASP 6.6.1", "caution": "Some of these results are doubtful; see the notes after them.", "values": {"volume": 15.2, "a": 13.592, "b": 5.619, "c": 9.204, "β": 96.01}, "minus_measured": {"volume": 0.35, "a": 0.068, "b": 0.09, "c": 0.015, "β": -0.16}, "volume_above_measured_percent": 2.3}, {"method": "HSE06+D3", "program": "our DFT code", "values": {"volume": 14.53, "a": 13.448, "b": 5.482, "c": 9.111, "β": 95.78}, "minus_measured": {"volume": -0.32, "a": -0.076, "b": -0.047, "c": -0.078, "β": -0.39}, "volume_above_measured_percent": -2.2, "vCPU_hours": 1.4, "longest_run": "Our DFT code, HSE06+D3 relaxation (23 atoms, 12 k-points, 6 steps): 2.0 min on 16 vCPUs (Intel Xeon)"}, {"method": "HSEsol", "program": "our DFT code", "values": {"volume": 14.55, "a": 13.429, "b": 5.511, "c": 9.089, "β": 95.75}, "minus_measured": {"volume": -0.3, "a": -0.095, "b": -0.018, "c": -0.1, "β": -0.42}, "volume_above_measured_percent": -2.0, "vCPU_hours": 2.9, "longest_run": "Our DFT code, HSEsol relaxation (23 atoms, 12 k-points, 7 steps): 7.3 min on 16 vCPUs (AMD EPYC)"}, {"method": "PBE0", "program": "our DFT code", "caution": "Some of these results are doubtful; see the notes after them.", "values": {"volume": 15.15, "a": 13.598, "b": 5.606, "c": 9.194, "β": 96.02}, "minus_measured": {"volume": 0.3, "a": 0.074, "b": 0.077, "c": 0.005, "β": -0.15}, "volume_above_measured_percent": 2.0, "vCPU_hours": 1.4, "longest_run": "Our DFT code, PBE0 relaxation (23 atoms, 12 k-points, 8 steps): 2.5 min on 16 vCPUs (Intel Xeon)"}, {"method": "r²SCAN0", "program": "our DFT code", "caution": "Some of these results are doubtful; see the notes after them.", "values": {"volume": 14.71, "a": 13.541, "b": 5.51, "c": 9.118, "β": 95.89}, "minus_measured": {"volume": -0.14, "a": 0.017, "b": -0.019, "c": -0.071, "β": -0.28}, "volume_above_measured_percent": -0.9, "vCPU_hours": 1.2, "longest_run": "Our DFT code, r²SCAN0 relaxation (23 atoms, 12 k-points, 6 steps): 1.9 min on 16 vCPUs (Intel Xeon)"}, {"method": "r²SCANh", "program": "our DFT code", "values": {"volume": 14.81, "a": 13.537, "b": 5.528, "c": 9.154, "β": 95.79}, "minus_measured": {"volume": -0.04, "a": 0.013, "b": -0.001, "c": -0.035, "β": -0.38}, "volume_above_measured_percent": -0.2, "vCPU_hours": 1.2, "longest_run": "Our DFT code, r²SCANh single point with band energies (23 atoms, 24 k-points, bands at 5 k-points): 1.9 min on 16 vCPUs (Intel Xeon)"}]}, "without_a_value": [{"methods": ["r²SCAN-L in VASP"], "why": "Our set-up doesn't run it."}, {"methods": ["OFR2 in VASP"], "why": "Our set-up doesn't run it."}], "notes_on_the_results": {"notes_on_several_methods": [{"methods": ["BEEF-vdW", "B3LYP", "HSE06", "PBE0", "r²SCAN0"], "note": "Its relaxation moved far from the starting structure, so its bonding may differ from the real crystal's."}]}}